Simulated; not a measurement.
{"formula": "SmTe", "space_group": "Fm-3m", "property": "stiffness", "units": {"bulk modulus": "GPa"}, "notes": ["Crystals usually soften as they warm, so a modulus that is measured at room temperature tends to lie below the true one at 0 K.", "The starting structure is a measured one from the Crystallography Open Database, with 2 atoms in the primitive cell.", "Its ground states have the 4f electrons of Sm in the valence, without multiplets, so a moment is a spin moment alone. The real Sm²⁺ ion has no moment in its ground state, since its orbital moment cancels its spin. So the magnetic order here isn't real, though in our tests with r²SCAN+U it moved the gap by 0.5 eV.", "The ground states with a U are in r²SCAN+U (U = 5 eV on Sm), LDA+U (U = 5 eV on Sm), PBE+U (U = 5 eV on Sm) and PBEsol+U (U = 5 eV on Sm).", "Each ground state has the lowest of a few collinear magnetic orders, which needn't be the real crystal's.", "A method without structure_from relaxed the crystal itself. Its time sums all of its runs on this crystal, with any search of magnetic orders. A method with structure_from starts from that ground state, whose runs its time leaves out, and so does one with relaxed_again_from, which then relaxes the crystal by its own method. Runs on elements and free atoms, which many crystals share, are mostly left out too. Machines differ, so like runs' times can differ severalfold. K-points are counted before symmetry."], "notes_on_several_methods": [{"methods": ["PBE", "PBEsol", "revPBE", "RPBE"], "note": "The ground state's runs didn't search the filling of the open d or f shell, so a state of lower energy, perhaps with a gap, may have been missed."}], "measured": [{"quantity": "bulk modulus", "value": 40, "conditions": "give or take 5", "source": "quoted by Svane et al., arXiv:cond-mat/0407349, 2004"}], "calculated": {"GGAs": [{"method": "PBE", "program": "dft", "structure_from": "PBE", "calculation": "small strains", "magnetic_order_of_its_ground_state": "ferromagnetic", "values": {"bulk modulus": 35.5}, "minus_measured": {"bulk modulus": -4.5}, "vCPU_hours": 0.43, "longest_run": "PBE relaxation in a fixed cell for the elastic constants (2 atoms, 18×18×18 k-mesh, spin-polarised, 1 step): 53 s on 16 vCPUs (Intel Xeon)"}, {"method": "PBEsol", "program": "dft", "structure_from": "PBEsol", "calculation": "small strains", "magnetic_order_of_its_ground_state": "ferromagnetic", "values": {"bulk modulus": 42.1}, "minus_measured": {"bulk modulus": 2.1}, "vCPU_hours": 0.18, "longest_run": "PBEsol relaxation in a fixed cell for the elastic constants (2 atoms, 18×18×18 k-mesh, spin-polarised, 1 step): 21 s on 16 vCPUs (AMD EPYC)"}, {"method": "revPBE", "program": "dft", "structure_from": "revPBE", "calculation": "small strains", "magnetic_order_of_its_ground_state": "ferromagnetic", "values": {"bulk modulus": 31.3}, "minus_measured": {"bulk modulus": -8.7}, "vCPU_hours": 0.39, "longest_run": "revPBE relaxation in a fixed cell for the elastic constants (2 atoms, 18×18×18 k-mesh, spin-polarised, 1 step): 57 s on 16 vCPUs (Intel Xeon)"}, {"method": "RPBE", "program": "dft", "structure_from": "RPBE", "calculation": "small strains", "magnetic_order_of_its_ground_state": "ferromagnetic", "values": {"bulk modulus": 29.9}, "minus_measured": {"bulk modulus": -10.1}, "vCPU_hours": 0.42, "longest_run": "RPBE relaxation in a fixed cell for the elastic constants (2 atoms, 18×18×18 k-mesh, spin-polarised, 1 step): 65 s on 16 vCPUs (Intel Xeon)"}], "functionals with a Hubbard U": [{"method": "LDA+U", "program": "dft", "structure_from": "LDA+U", "calculation": "small strains", "magnetic_order_of_its_ground_state": "ferromagnetic", "values": {"bulk modulus": 40.3}, "minus_measured": {"bulk modulus": 0.3}, "vCPU_hours": 0.51, "longest_run": "LDA+U relaxation in a fixed cell for the elastic constants (2 atoms, 18×18×18 k-mesh, spin-polarised, 1 step): 59 s on 16 vCPUs (Intel Xeon)"}, {"method": "PBE+U", "program": "dft", "structure_from": "PBE+U", "calculation": "small strains", "magnetic_order_of_its_ground_state": "ferromagnetic, undecided", "values": {"bulk modulus": 32.6}, "minus_measured": {"bulk modulus": -7.4}, "vCPU_hours": 0.36, "longest_run": "PBE+U relaxation in a fixed cell for the elastic constants (2 atoms, 18×18×18 k-mesh, spin-polarised, 1 step): 47 s on 16 vCPUs (Intel Xeon)"}, {"method": "PBEsol+U", "program": "dft", "structure_from": "PBEsol+U", "calculation": "small strains", "magnetic_order_of_its_ground_state": "ferromagnetic, undecided", "values": {"bulk modulus": 36.6}, "minus_measured": {"bulk modulus": -3.4}, "vCPU_hours": 0.38, "longest_run": "PBEsol+U relaxation in a fixed cell for the elastic constants (2 atoms, 18×18×18 k-mesh, spin-polarised, 1 step): 41 s on 16 vCPUs (Intel Xeon)"}, {"method": "r²SCAN+U", "program": "dft", "structure_from": "r²SCAN+U", "calculation": "small strains", "magnetic_order_of_its_ground_state": "antiferromagnetic", "values": {"bulk modulus": 36.0}, "minus_measured": {"bulk modulus": -4.0}, "vCPU_hours": 0.086, "longest_run": "r²SCAN+U relaxation in a fixed cell for the elastic constants (4 atoms, 108 k-points, spin-polarised, 1 step): 18 s on 4 vCPUs (AMD EPYC)"}], "hybrid functionals": [{"method": "B3LYP", "program": "dft", "structure_from": "B3LYP", "calculation": "small strains in a hybrid", "magnetic_order_of_its_ground_state": "ferromagnetic, undecided", "caution": "Some of these results are doubtful; see the notes after them.", "values": {"bulk modulus": 31.1}, "minus_measured": {"bulk modulus": -8.9}, "vCPU_hours": 2.2, "longest_run": "B3LYP relaxation in a fixed cell for the elastic constants (2 atoms, 8×8×8 k-mesh, spin-polarised, 1 step): 5.2 min on 16 vCPUs (Intel Xeon)", "notes_on_the_results": {"notes": ["The DFT code strained the relaxed crystal in B3LYP. Its stresses aren't corrected for its coarse k-mesh, since r²SCAN may not hold this insulator's state."]}}, {"method": "HSE06", "program": "dft", "structure_from": "HSE06", "calculation": "small strains in HSE06", "magnetic_order_of_its_ground_state": "ferromagnetic, undecided", "notes": ["The DFT code strained the relaxed crystal in HSE06. Its stresses aren't corrected for its coarse k-mesh, since r²SCAN may not hold this insulator's state."], "values": {"bulk modulus": 33.6}, "minus_measured": {"bulk modulus": -6.4}, "vCPU_hours": 2.7, "longest_run": "HSE06 relaxation in a fixed cell for the elastic constants (2 atoms, 9×9×9 k-mesh, spin-polarised, 1 step): 4.2 min on 16 vCPUs (Intel Xeon)"}, {"method": "PBE0", "program": "dft", "structure_from": "PBE0", "calculation": "small strains in a hybrid", "magnetic_order_of_its_ground_state": "ferromagnetic, undecided", "notes": ["The DFT code strained the relaxed crystal in PBE0. Its stresses aren't corrected for its coarse k-mesh, since r²SCAN may not hold this insulator's state."], "values": {"bulk modulus": 34.0}, "minus_measured": {"bulk modulus": -6.0}, "vCPU_hours": 2.1, "longest_run": "PBE0 relaxation in a fixed cell for the elastic constants (2 atoms, 9×9×9 k-mesh, spin-polarised, 1 step): 4.1 min on 16 vCPUs (AMD EPYC)"}, {"method": "r²SCAN0", "program": "dft", "structure_from": "r²SCAN0", "calculation": "small strains in a hybrid", "magnetic_order_of_its_ground_state": "ferromagnetic, undecided", "caution": "Some of these results are doubtful; see the notes after them.", "values": {"bulk modulus": 35.7}, "minus_measured": {"bulk modulus": -4.3}, "vCPU_hours": 4.2, "longest_run": "r²SCAN0 relaxation in a fixed cell for the elastic constants (2 atoms, 9×9×9 k-mesh, spin-polarised, 1 step): 8.0 min on 16 vCPUs (Intel Xeon)", "notes_on_the_results": {"notes": ["The DFT code strained the relaxed crystal in r²SCAN0. Its stresses aren't corrected for its coarse k-mesh, since r²SCAN may not hold this insulator's state.", "Its ground state's energy between orders doesn't measure the spins' coupling, since the opposed order's relaxation ended above its start."]}}]}, "without_a_value": [{"methods": ["small strains, on LDA"], "why": "It ran, and gave no value of this that we count. Its report says: Stiffness: no reliable result. A strained cell lies 3.0 meV per atom lower than it would if its stress were linear in the strain, so the stresses give no reliable elastic constants. That can happen where a strain lets an open shell's orbitals or spins settle into another state, or where the crystal is near an instability."}, {"methods": ["small strains, on BLYP", "small strains, on r²SCAN", "small strains, on r²SCAN+rVV10"], "why": "It ran, and gave no value of this that we count. Its report says: Stiffness: no reliable result. The energy jumps in a strained cell, as it does where the electrons end in another state, so the stresses give no reliable elastic constants."}, {"methods": ["small strains in a hybrid, on HSEsol"], "why": "It ran, and gave no value of this that we count. Its report says: There are no elastic constants in HSEsol. It has little or no gap there, and r²SCAN, which puts its 4f levels at the Fermi level, can't correct its stresses for the coarse k-mesh."}, {"methods": ["small strains in a hybrid, on r²SCANh"], "why": "It ran, and gave no value of this that we count. Its report says: There are no elastic constants in r²SCANh. It has little or no gap there, and r²SCAN, which puts its 4f levels at the Fermi level, can't correct its stresses for the coarse k-mesh."}]}